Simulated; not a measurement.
{"formula": "BaZrO3", "space_group": "Pm-3m", "property": "permittivity and refractive index", "units": {}, "notes": ["A static permittivity can change greatly with temperature where a phonon is soft.", "The starting structure is a measured one from the Crystallography Open Database, with 5 atoms in the primitive cell.", "A method without structure_from relaxed the crystal itself. Its time sums all of its runs on this crystal, with any search of magnetic orders. A method with structure_from starts from that ground state, whose runs its time leaves out, and so does one with relaxed_again_from, which then relaxes the crystal by its own method. Runs on elements and free atoms, which many crystals share, are mostly left out too. Machines differ, so like runs' times can differ severalfold. K-points are counted before symmetry."], "measured": [{"quantity": "static permittivity", "value": 36, "conditions": "by dielectric measurements, on a polycrystal", "source": "Levin et al., Journal of Solid State Chemistry, 2003"}], "calculated": {"the local density approximation": [{"method": "LDA", "program": "our DFT code", "structure_from": "LDA", "calculation": "the dielectric response", "values": {"static permittivity": 71.5}, "minus_measured": {"static permittivity": 35.5}, "vCPU_hours": 0.027, "longest_run": "Our DFT code, LDA DFPT Γ-point phonons, permittivity and Born charges with their ground state (5 atoms, 128 k-points, 128-point k-mesh for the field's response in a reduced basis): 24 s on 4 vCPUs (Intel Xeon)"}], "GGAs": [{"method": "BLYP", "program": "our DFT code", "structure_from": "BLYP", "calculation": "the dielectric response", "values": {"static permittivity": 86.0}, "minus_measured": {"static permittivity": 50.0}, "vCPU_hours": 0.031, "longest_run": "Our DFT code, BLYP DFPT Γ-point phonons, permittivity and Born charges with their ground state (5 atoms, 108 k-points, 144-point k-mesh for the field's response in a reduced basis): 28 s on 4 vCPUs (Intel Xeon)"}, {"method": "PBE", "program": "our DFT code", "structure_from": "PBE", "calculation": "the dielectric response", "values": {"static permittivity": 80.7}, "minus_measured": {"static permittivity": 44.7}, "vCPU_hours": 0.027, "longest_run": "Our DFT code, PBE DFPT Γ-point phonons, permittivity and Born charges with their ground state (5 atoms, 128 k-points, 128-point k-mesh for the field's response in a reduced basis): 24 s on 4 vCPUs (Intel Xeon)"}, {"method": "PBEsol", "program": "our DFT code", "structure_from": "PBEsol", "calculation": "the dielectric response", "values": {"static permittivity": 75.0}, "minus_measured": {"static permittivity": 39.0}, "vCPU_hours": 0.028, "longest_run": "Our DFT code, PBEsol DFPT Γ-point phonons, permittivity and Born charges with their ground state (5 atoms, 128 k-points, 128-point k-mesh for the field's response in a reduced basis): 25 s on 4 vCPUs (Intel Xeon)"}, {"method": "revPBE", "program": "our DFT code", "structure_from": "revPBE", "calculation": "the dielectric response", "values": {"static permittivity": 97.3}, "minus_measured": {"static permittivity": 61.3}, "vCPU_hours": 0.031, "longest_run": "Our DFT code, revPBE DFPT Γ-point phonons, permittivity and Born charges with their ground state (5 atoms, 108 k-points, 144-point k-mesh for the field's response in a reduced basis): 28 s on 4 vCPUs (Intel Xeon)"}, {"method": "RPBE", "program": "our DFT code", "structure_from": "RPBE", "calculation": "the dielectric response", "values": {"static permittivity": 106}, "minus_measured": {"static permittivity": 70}, "vCPU_hours": 0.028, "longest_run": "Our DFT code, RPBE DFPT Γ-point phonons, permittivity and Born charges with their ground state (5 atoms, 108 k-points, 144-point k-mesh for the field's response in a reduced basis): 25 s on 4 vCPUs (Intel Xeon)"}], "GGAs with dispersion forces": [{"method": "PBE+D3", "program": "our DFT code", "structure_from": "PBE+D3", "calculation": "the dielectric response", "values": {"static permittivity": 68.7}, "minus_measured": {"static permittivity": 32.7}, "vCPU_hours": 0.093, "longest_run": "Our DFT code, PBE+D3 DFPT Γ-point phonons, permittivity and Born charges with their ground state (5 atoms, 128 k-points, 128-point k-mesh for the field's response in a reduced basis): 84 s on 4 vCPUs (Intel Xeon)"}, {"method": "revPBE+D3", "program": "our DFT code", "structure_from": "revPBE+D3", "calculation": "the dielectric response", "values": {"static permittivity": 68.3}, "minus_measured": {"static permittivity": 32.3}, "vCPU_hours": 0.029, "longest_run": "Our DFT code, revPBE+D3 DFPT Γ-point phonons, permittivity and Born charges with their ground state (5 atoms, 128 k-points, 128-point k-mesh for the field's response in a reduced basis): 26 s on 4 vCPUs (Intel Xeon)"}], "meta-GGAs": [{"method": "r²SCAN", "program": "our DFT code", "structure_from": "r²SCAN", "calculation": "the dielectric response", "values": {"static permittivity": 54.3}, "minus_measured": {"static permittivity": 18.3}, "vCPU_hours": 0.066, "longest_run": "Our DFT code, r²SCAN DFPT Γ-point phonons, permittivity and Born charges with their ground state (5 atoms, 128 k-points, 128-point k-mesh for the field's response in a reduced basis): 59 s on 4 vCPUs (Intel Xeon)"}, {"method": "r²SCAN", "program": "VASP 6.6.1", "structure_from": "r²SCAN", "calculation": "the dielectric response", "notes": ["VASP calculated the response to a field from finite fields, and the vibrations at Γ from displacements in r²SCAN, for the crystal as our DFT code relaxed it."], "values": {"static permittivity": 52.7}, "minus_measured": {"static permittivity": 16.7}}, {"method": "r²SCAN+D3", "program": "our DFT code", "structure_from": "r²SCAN+D3", "calculation": "the dielectric response", "values": {"static permittivity": 51.3}, "minus_measured": {"static permittivity": 15.3}, "vCPU_hours": 0.051, "longest_run": "Our DFT code, r²SCAN+D3 DFPT Γ-point phonons, permittivity and Born charges with their ground state (5 atoms, 128 k-points, 128-point k-mesh for the field's response in a reduced basis): 46 s on 4 vCPUs (Intel Xeon)"}, {"method": "r²SCAN+D4", "program": "our DFT code", "structure_from": "r²SCAN+D4", "calculation": "the dielectric response", "values": {"static permittivity": 53.3}, "minus_measured": {"static permittivity": 17.3}, "vCPU_hours": 0.046, "longest_run": "Our DFT code, r²SCAN DFPT permittivity and Born charges with their ground state (5 atoms, 128 k-points, 128-point k-mesh for the field's response in a reduced basis): 27 s on 4 vCPUs (Intel Xeon)"}, {"method": "r²SCAN+rVV10", "program": "our DFT code", "structure_from": "r²SCAN+rVV10", "calculation": "the dielectric response", "values": {"static permittivity": 49.9}, "minus_measured": {"static permittivity": 13.9}, "vCPU_hours": 0.076, "longest_run": "Our DFT code, r²SCAN+rVV10 finite-difference Γ-point phonons with their ground state (5 atoms, 128 k-points): 40 s on 4 vCPUs (Intel Xeon)"}], "hybrid functionals": [{"method": "B3LYP", "program": "our DFT code", "structure_from": "B3LYP", "calculation": "the dielectric response", "values": {"static permittivity": 59.2}, "minus_measured": {"static permittivity": 23.2}, "vCPU_hours": 0.52, "longest_run": "Our DFT code, B3LYP DFPT Γ-point phonons with their ground state (5 atoms, 128 k-points): 77 s on 16 vCPUs (Intel Xeon)"}, {"method": "HSE06", "program": "our DFT code", "structure_from": "HSE06", "calculation": "the dielectric response", "values": {"static permittivity": 55.1}, "minus_measured": {"static permittivity": 19.1}, "vCPU_hours": 0.47, "longest_run": "Our DFT code, HSE06 DFPT Γ-point phonons with their ground state (5 atoms, 128 k-points): 64 s on 16 vCPUs (Intel Xeon)"}, {"method": "HSE06+D3", "program": "our DFT code", "structure_from": "HSE06+D3", "calculation": "the dielectric response", "values": {"static permittivity": 46.8}, "minus_measured": {"static permittivity": 10.8}, "vCPU_hours": 1.0, "longest_run": "Our DFT code, HSE06 DFPT permittivity and Born charges with their ground state (5 atoms, 32 k-points, 144-point k-mesh for the field's response in a reduced basis, 3×3×3 k-mesh for the exact exchange in that response): 2.5 min on 16 vCPUs (Intel Xeon)"}, {"method": "HSEsol", "program": "our DFT code", "structure_from": "HSEsol", "calculation": "the dielectric response", "values": {"static permittivity": 51.3}, "minus_measured": {"static permittivity": 15.3}, "vCPU_hours": 0.97, "longest_run": "Our DFT code, HSEsol DFPT permittivity and Born charges with their ground state (5 atoms, 32 k-points, 144-point k-mesh for the field's response in a reduced basis, 3×3×3 k-mesh for the exact exchange in that response): 2.3 min on 16 vCPUs (Intel Xeon)"}, {"method": "PBE0", "program": "our DFT code", "structure_from": "PBE0", "calculation": "the dielectric response", "values": {"static permittivity": 53.7}, "minus_measured": {"static permittivity": 17.7}, "vCPU_hours": 0.48, "longest_run": "Our DFT code, PBE0 DFPT Γ-point phonons with their ground state (5 atoms, 128 k-points): 75 s on 16 vCPUs (Intel Xeon)"}, {"method": "r²SCAN0", "program": "our DFT code", "structure_from": "r²SCAN0", "calculation": "the dielectric response", "values": {"static permittivity": 43.5}, "minus_measured": {"static permittivity": 7.5}, "vCPU_hours": 0.63, "longest_run": "Our DFT code, r²SCAN0 DFPT Γ-point phonons with their ground state (5 atoms, 128 k-points): 82 s on 16 vCPUs (Intel Xeon)"}, {"method": "r²SCANh", "program": "our DFT code", "structure_from": "r²SCANh", "calculation": "the dielectric response", "values": {"static permittivity": 49.5}, "minus_measured": {"static permittivity": 13.5}, "vCPU_hours": 0.72, "longest_run": "Our DFT code, r²SCANh DFPT Γ-point phonons with their ground state (5 atoms, 128 k-points): 78 s on 16 vCPUs (Intel Xeon)"}]}}